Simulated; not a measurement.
{"formula": "ZnF2", "space_group": "P4_2/mnm", "property": "permittivity and refractive index", "units": {}, "notes": ["An index that is measured with visible or near-infrared light lies above its long-wavelength limit, and the more so the nearer the light is to the gap.", "The starting structure is a measured one from the Crystallography Open Database, with 6 atoms in the primitive cell.", "A method without structure_from relaxed the crystal itself. Its time sums all of its runs on this crystal, with any search of magnetic orders. A method with structure_from starts from that ground state, whose runs its time leaves out, and so does one with relaxed_again_from, which then relaxes the crystal by its own method. Runs on elements and free atoms, which many crystals share, are mostly left out too. Machines differ, so like runs' times can differ severalfold. K-points are counted before symmetry."], "measured": [{"quantity": "refractive index along c", "value": 1.529, "conditions": "for light polarised along c, on a powder", "source": "Swanson et al., NBS Circular 539, 1956"}, {"quantity": "refractive index in the basal plane", "value": 1.502, "conditions": "for light polarised in the basal plane, on a powder", "source": "Swanson et al., NBS Circular 539, 1956"}], "calculated": {"the local density approximation": [{"method": "LDA, of the electrons alone, at long wavelengths", "program": "our DFT code", "structure_from": "LDA", "calculation": "the dielectric response", "qualified_as": {"refractive index along c": "where the measurement's wavelength isn't given", "refractive index in the basal plane": "where the measurement's wavelength isn't given"}, "values": {"refractive index along c": 1.64, "refractive index in the basal plane": 1.61}, "vCPU_hours": 0.021, "longest_run": "Our DFT code, LDA DFPT Γ-point phonons, permittivity and Born charges with their ground state (6 atoms, 128 k-points): 19 s on 4 vCPUs (Intel Xeon)"}], "GGAs": [{"method": "BLYP, of the electrons alone, at long wavelengths", "program": "our DFT code", "structure_from": "BLYP", "calculation": "the dielectric response", "qualified_as": {"refractive index along c": "where the measurement's wavelength isn't given", "refractive index in the basal plane": "where the measurement's wavelength isn't given"}, "values": {"refractive index along c": 1.62, "refractive index in the basal plane": 1.58}, "vCPU_hours": 0.034, "longest_run": "Our DFT code, BLYP DFPT Γ-point phonons, permittivity and Born charges with their ground state (6 atoms, 175 k-points, 288-point k-mesh for the field's response in a reduced basis): 31 s on 4 vCPUs (Intel Xeon)"}, {"method": "PBE, of the electrons alone, at long wavelengths", "program": "our DFT code", "structure_from": "PBE", "calculation": "the dielectric response", "qualified_as": {"refractive index along c": "where the measurement's wavelength isn't given", "refractive index in the basal plane": "where the measurement's wavelength isn't given"}, "values": {"refractive index along c": 1.63, "refractive index in the basal plane": 1.59}, "vCPU_hours": 0.056, "longest_run": "Our DFT code, PBE DFPT Γ-point phonons, permittivity and Born charges with their ground state (6 atoms, 175 k-points, 288-point k-mesh for the field's response in a reduced basis): 50 s on 4 vCPUs (Intel Xeon)"}, {"method": "PBEsol, of the electrons alone, at long wavelengths", "program": "our DFT code", "structure_from": "PBEsol", "calculation": "the dielectric response", "qualified_as": {"refractive index along c": "where the measurement's wavelength isn't given", "refractive index in the basal plane": "where the measurement's wavelength isn't given"}, "values": {"refractive index along c": 1.64, "refractive index in the basal plane": 1.6}, "vCPU_hours": 0.02, "longest_run": "Our DFT code, PBEsol DFPT Γ-point phonons, permittivity and Born charges with their ground state (6 atoms, 128 k-points): 18 s on 4 vCPUs (AMD EPYC)"}, {"method": "PBEsol, on the structure from r²SCAN, of the electrons alone, at long wavelengths", "program": "our DFT code", "structure_from": "r²SCAN", "calculation": "the electrons' response", "qualified_as": {"refractive index along c": "where the measurement's wavelength isn't given", "refractive index in the basal plane": "where the measurement's wavelength isn't given"}, "values": {"refractive index along c": 1.64, "refractive index in the basal plane": 1.6}, "vCPU_hours": 0.016, "longest_run": "Our DFT code, PBEsol DFPT permittivity and Born charges with their ground state (6 atoms, 128 k-points): 13 s on 4 vCPUs (Intel Xeon)"}, {"method": "revPBE, of the electrons alone, at long wavelengths", "program": "our DFT code", "structure_from": "revPBE", "calculation": "the dielectric response", "qualified_as": {"refractive index along c": "where the measurement's wavelength isn't given", "refractive index in the basal plane": "where the measurement's wavelength isn't given"}, "values": {"refractive index along c": 1.61, "refractive index in the basal plane": 1.58}, "vCPU_hours": 0.081, "longest_run": "Our DFT code, revPBE DFPT Γ-point phonons, permittivity and Born charges with their ground state (6 atoms, 175 k-points, 288-point k-mesh for the field's response in a reduced basis): 73 s on 4 vCPUs (Intel Xeon)"}, {"method": "RPBE, of the electrons alone, at long wavelengths", "program": "our DFT code", "structure_from": "RPBE", "calculation": "the dielectric response", "qualified_as": {"refractive index along c": "where the measurement's wavelength isn't given", "refractive index in the basal plane": "where the measurement's wavelength isn't given"}, "values": {"refractive index along c": 1.61, "refractive index in the basal plane": 1.57}, "vCPU_hours": 0.079, "longest_run": "Our DFT code, RPBE DFPT Γ-point phonons, permittivity and Born charges with their ground state (6 atoms, 175 k-points, 288-point k-mesh for the field's response in a reduced basis): 71 s on 4 vCPUs (Intel Xeon)"}], "GGAs with dispersion forces": [{"method": "PBE+D3, of the electrons alone, at long wavelengths", "program": "our DFT code", "structure_from": "PBE+D3", "calculation": "the dielectric response", "qualified_as": {"refractive index along c": "where the measurement's wavelength isn't given", "refractive index in the basal plane": "where the measurement's wavelength isn't given"}, "values": {"refractive index along c": 1.63, "refractive index in the basal plane": 1.59}, "vCPU_hours": 0.042, "longest_run": "Our DFT code, PBE+D3 DFPT Γ-point phonons, permittivity and Born charges with their ground state (6 atoms, 175 k-points, 288-point k-mesh for the field's response in a reduced basis): 38 s on 4 vCPUs (Intel Xeon)"}, {"method": "revPBE+D3, of the electrons alone, at long wavelengths", "program": "our DFT code", "structure_from": "revPBE+D3", "calculation": "the dielectric response", "qualified_as": {"refractive index along c": "where the measurement's wavelength isn't given", "refractive index in the basal plane": "where the measurement's wavelength isn't given"}, "values": {"refractive index along c": 1.62, "refractive index in the basal plane": 1.58}, "vCPU_hours": 0.026, "longest_run": "Our DFT code, revPBE+D3 DFPT Γ-point phonons, permittivity and Born charges with their ground state (6 atoms, 175 k-points, 288-point k-mesh for the field's response in a reduced basis): 23 s on 4 vCPUs (AMD EPYC)"}], "meta-GGAs": [{"method": "r²SCAN with independent particles and r²SCAN's gap, at 589 nm", "program": "our DFT code", "structure_from": "r²SCAN", "calculation": "an absorption spectrum", "qualified_as": {"refractive index": "a mean over directions; where the measurement's wavelength isn't given"}, "values": {"refractive index": 1.57}, "vCPU_hours": 0.046, "longest_run": "Our DFT code, r²SCAN single point with independent-particle optics (6 atoms, 216 k-points, 17 empty bands): 34 s on 4 vCPUs (AMD EPYC)", "time_is_shared_with": ["r²SCAN with independent particles and r²SCAN's gap, at long wavelengths"]}, {"method": "r²SCAN with independent particles and r²SCAN's gap, at long wavelengths", "program": "our DFT code", "structure_from": "r²SCAN", "calculation": "an absorption spectrum", "qualified_as": {"refractive index": "a mean over directions; where the measurement's wavelength isn't given"}, "values": {"refractive index": 1.55}, "vCPU_hours": 0.046, "longest_run": "Our DFT code, r²SCAN single point with independent-particle optics (6 atoms, 216 k-points, 17 empty bands): 34 s on 4 vCPUs (AMD EPYC)", "time_is_shared_with": ["r²SCAN with independent particles and r²SCAN's gap, at 589 nm"]}, {"method": "r²SCAN+D3, of the electrons alone, at long wavelengths", "program": "our DFT code", "structure_from": "r²SCAN+D3", "calculation": "the dielectric response", "qualified_as": {"refractive index along c": "where the measurement's wavelength isn't given", "refractive index in the basal plane": "where the measurement's wavelength isn't given"}, "values": {"refractive index along c": 1.58, "refractive index in the basal plane": 1.54}, "vCPU_hours": 0.046, "longest_run": "Our DFT code, r²SCAN+D3 DFPT Γ-point phonons, permittivity and Born charges with their ground state (6 atoms, 128 k-points): 41 s on 4 vCPUs (Intel Xeon)"}, {"method": "r²SCAN, of the electrons alone, at long wavelengths", "program": "our DFT code", "structure_from": "r²SCAN", "calculation": "the dielectric response", "qualified_as": {"refractive index along c": "where the measurement's wavelength isn't given", "refractive index in the basal plane": "where the measurement's wavelength isn't given"}, "values": {"refractive index along c": 1.58, "refractive index in the basal plane": 1.54}, "vCPU_hours": 0.064, "longest_run": "Our DFT code, r²SCAN DFPT Γ-point phonons, permittivity and Born charges with their ground state (6 atoms, 128 k-points): 58 s on 4 vCPUs (Intel Xeon)"}, {"method": "r²SCAN, of the electrons alone, at long wavelengths", "program": "VASP 6.6.1", "structure_from": "r²SCAN", "calculation": "the dielectric response", "qualified_as": {"refractive index along c": "where the measurement's wavelength isn't given", "refractive index in the basal plane": "where the measurement's wavelength isn't given"}, "notes": ["VASP calculated the response to a field from finite fields, and the vibrations at Γ from displacements in r²SCAN, for the crystal as our DFT code relaxed it."], "values": {"refractive index along c": 1.56, "refractive index in the basal plane": 1.53}}, {"method": "r²SCAN, of the electrons alone, at long wavelengths", "program": "our DFT code", "structure_from": "r²SCAN+rVV10", "calculation": "the dielectric response", "qualified_as": {"refractive index along c": "where the measurement's wavelength isn't given", "refractive index in the basal plane": "where the measurement's wavelength isn't given"}, "values": {"refractive index along c": 1.58, "refractive index in the basal plane": 1.54}, "vCPU_hours": 0.13, "longest_run": "Our DFT code, r²SCAN+rVV10 finite-difference Γ-point phonons with their ground state (6 atoms, 128 k-points): 63 s on 4 vCPUs (Intel Xeon)"}, {"method": "r²SCAN, of the electrons alone, at long wavelengths", "program": "our DFT code", "structure_from": "r²SCAN+D4", "calculation": "the dielectric response", "qualified_as": {"refractive index along c": "where the measurement's wavelength isn't given", "refractive index in the basal plane": "where the measurement's wavelength isn't given"}, "values": {"refractive index along c": 1.58, "refractive index in the basal plane": 1.54}, "vCPU_hours": 0.049, "longest_run": "Our DFT code, r²SCAN+D4 finite-difference Γ-point phonons with their ground state (6 atoms, 128 k-points): 28 s on 4 vCPUs (Intel Xeon)"}, {"method": "r²SCAN, on the structure from r²SCAN, of the electrons alone, at long wavelengths", "program": "our DFT code", "structure_from": "r²SCAN", "calculation": "the electrons' response", "qualified_as": {"refractive index along c": "where the measurement's wavelength isn't given", "refractive index in the basal plane": "where the measurement's wavelength isn't given"}, "values": {"refractive index along c": 1.58, "refractive index in the basal plane": 1.54}, "vCPU_hours": 0.017, "longest_run": "Our DFT code, r²SCAN DFPT permittivity and Born charges with their ground state (6 atoms, 128 k-points): 13 s on 4 vCPUs (AMD EPYC)"}], "hybrid functionals": [{"method": "B3LYP, of the electrons alone, at long wavelengths", "program": "our DFT code", "structure_from": "B3LYP", "calculation": "the dielectric response", "qualified_as": {"refractive index along c": "where the measurement's wavelength isn't given", "refractive index in the basal plane": "where the measurement's wavelength isn't given"}, "values": {"refractive index along c": 1.54, "refractive index in the basal plane": 1.51}, "vCPU_hours": 0.7, "longest_run": "Our DFT code, B3LYP DFPT Γ-point phonons with their ground state (6 atoms, 175 k-points): 2.1 min on 16 vCPUs (Intel Xeon)"}, {"method": "HSE06+D3, of the electrons alone, at long wavelengths", "program": "our DFT code", "structure_from": "HSE06+D3", "calculation": "the dielectric response", "qualified_as": {"refractive index along c": "where the measurement's wavelength isn't given", "refractive index in the basal plane": "where the measurement's wavelength isn't given"}, "values": {"refractive index along c": 1.54, "refractive index in the basal plane": 1.51}, "vCPU_hours": 0.76, "longest_run": "Our DFT code, HSE06 DFPT permittivity and Born charges with their ground state (6 atoms, 45 k-points, 96-point k-mesh for the field's response in a reduced basis, 36-point k-mesh for the exact exchange in that response): 93 s on 16 vCPUs (Intel Xeon)"}, {"method": "HSE06, of the electrons alone, at long wavelengths", "program": "our DFT code", "structure_from": "HSE06", "calculation": "the dielectric response", "qualified_as": {"refractive index along c": "where the measurement's wavelength isn't given", "refractive index in the basal plane": "where the measurement's wavelength isn't given"}, "values": {"refractive index along c": 1.54, "refractive index in the basal plane": 1.5}, "vCPU_hours": 1.1, "longest_run": "Our DFT code, HSE06 DFPT Γ-point phonons with their ground state (6 atoms, 128 k-points): 2.2 min on 16 vCPUs (AMD EPYC)"}, {"method": "HSE06, on the structure from r²SCAN, of the electrons alone, at long wavelengths", "program": "our DFT code", "structure_from": "r²SCAN", "calculation": "the electrons' response", "qualified_as": {"refractive index along c": "where the measurement's wavelength isn't given", "refractive index in the basal plane": "where the measurement's wavelength isn't given"}, "values": {"refractive index along c": 1.54, "refractive index in the basal plane": 1.51}, "vCPU_hours": 0.47, "longest_run": "Our DFT code, HSE06 DFPT permittivity and Born charges with their ground state (6 atoms, 45 k-points, 96-point k-mesh for the field's response in a reduced basis, 36-point k-mesh for the exact exchange in that response): 89 s on 16 vCPUs (AMD EPYC)"}, {"method": "HSEsol, of the electrons alone, at long wavelengths", "program": "our DFT code", "structure_from": "HSEsol", "calculation": "the dielectric response", "qualified_as": {"refractive index along c": "where the measurement's wavelength isn't given", "refractive index in the basal plane": "where the measurement's wavelength isn't given"}, "values": {"refractive index along c": 1.55, "refractive index in the basal plane": 1.52}, "vCPU_hours": 0.79, "longest_run": "Our DFT code, HSEsol DFPT permittivity and Born charges with their ground state (6 atoms, 45 k-points, 96-point k-mesh for the field's response in a reduced basis, 36-point k-mesh for the exact exchange in that response): 1.8 min on 16 vCPUs (AMD EPYC)"}, {"method": "PBE0, of the electrons alone, at long wavelengths", "program": "our DFT code", "structure_from": "PBE0", "calculation": "the dielectric response", "qualified_as": {"refractive index along c": "where the measurement's wavelength isn't given", "refractive index in the basal plane": "where the measurement's wavelength isn't given"}, "values": {"refractive index along c": 1.54, "refractive index in the basal plane": 1.5}, "vCPU_hours": 0.43, "longest_run": "Our DFT code, PBE0 DFPT Γ-point phonons with their ground state (6 atoms, 128 k-points): 63 s on 16 vCPUs (AMD EPYC)"}, {"method": "r²SCAN with independent particles and HSE06's gap, at 589 nm", "program": "our DFT code", "structure_from": "r²SCAN", "calculation": "an absorption spectrum", "qualified_as": {"refractive index": "a mean over directions; where the measurement's wavelength isn't given"}, "values": {"refractive index": 1.51}, "vCPU_hours": 0.12, "longest_run": "Our DFT code, r²SCAN single point with independent-particle optics (6 atoms, 216 k-points, 17 empty bands): 24 s on 4 vCPUs (Intel Xeon)", "time_is_shared_with": ["r²SCAN with independent particles and HSE06's gap, at long wavelengths"]}, {"method": "r²SCAN with independent particles and HSE06's gap, at long wavelengths", "program": "our DFT code", "structure_from": "r²SCAN", "calculation": "an absorption spectrum", "qualified_as": {"refractive index": "a mean over directions; where the measurement's wavelength isn't given"}, "values": {"refractive index": 1.5}, "vCPU_hours": 0.12, "longest_run": "Our DFT code, r²SCAN single point with independent-particle optics (6 atoms, 216 k-points, 17 empty bands): 24 s on 4 vCPUs (Intel Xeon)", "time_is_shared_with": ["r²SCAN with independent particles and HSE06's gap, at 589 nm"]}, {"method": "r²SCAN0, of the electrons alone, at long wavelengths", "program": "our DFT code", "structure_from": "r²SCAN0", "calculation": "the dielectric response", "qualified_as": {"refractive index along c": "where the measurement's wavelength isn't given", "refractive index in the basal plane": "where the measurement's wavelength isn't given"}, "values": {"refractive index along c": 1.52, "refractive index in the basal plane": 1.49}, "vCPU_hours": 0.85, "longest_run": "Our DFT code, r²SCAN0 DFPT permittivity and Born charges with their ground state (6 atoms, 45 k-points): 1.7 min on 16 vCPUs (Intel Xeon)"}, {"method": "r²SCANh, of the electrons alone, at long wavelengths", "program": "our DFT code", "structure_from": "r²SCANh", "calculation": "the dielectric response", "qualified_as": {"refractive index along c": "where the measurement's wavelength isn't given", "refractive index in the basal plane": "where the measurement's wavelength isn't given"}, "values": {"refractive index along c": 1.55, "refractive index in the basal plane": 1.52}, "vCPU_hours": 0.54, "longest_run": "Our DFT code, r²SCANh DFPT Γ-point phonons with their ground state (6 atoms, 128 k-points): 63 s on 16 vCPUs (AMD EPYC)"}], "GW and the Bethe–Salpeter equation": [{"method": "r²SCAN with independent particles and G₀W₀'s gap, at 589 nm", "program": "our DFT code", "structure_from": "r²SCAN", "calculation": "an absorption spectrum", "qualified_as": {"refractive index": "a mean over directions; where the measurement's wavelength isn't given"}, "notes": ["A shift to G₀W₀'s gap, with no excitons to draw the absorption back down, tends to make the index and its dispersion too low, most where the gap is wide."], "values": {"refractive index": 1.46}, "vCPU_hours": 0.5, "longest_run": "Our DFT code, G₀W₀@r²SCAN quasiparticle energies with their ground state (6 atoms, 128 k-points, 183 bands, 100 eV screening cutoff): 4.0 min on 4 vCPUs (Intel Xeon)", "time_is_shared_with": ["r²SCAN with independent particles and G₀W₀'s gap, at long wavelengths"], "notes_on_the_results": {"notes": ["The compact d levels of Zn converge very slowly with the basis in GW, so where they form a band edge, the gap rests on our DFT code's correction for that basis, and may be off by a few tenths of an eV. But its accuracy isn't established for Zn, where the error may be larger.", "The self-energy's off-diagonal terms, which G₀W₀ usually leaves out, are included here. They change its band gap by −0.19 eV, and that figure may be off by an amount that isn't measured for this crystal."]}}, {"method": "r²SCAN with independent particles and G₀W₀'s gap, at long wavelengths", "program": "our DFT code", "structure_from": "r²SCAN", "calculation": "an absorption spectrum", "qualified_as": {"refractive index": "a mean over directions; where the measurement's wavelength isn't given"}, "notes": ["A shift to G₀W₀'s gap, with no excitons to draw the absorption back down, tends to make the index and its dispersion too low, most where the gap is wide."], "values": {"refractive index": 1.45}, "vCPU_hours": 0.5, "longest_run": "Our DFT code, G₀W₀@r²SCAN quasiparticle energies with their ground state (6 atoms, 128 k-points, 183 bands, 100 eV screening cutoff): 4.0 min on 4 vCPUs (Intel Xeon)", "time_is_shared_with": ["r²SCAN with independent particles and G₀W₀'s gap, at 589 nm"], "notes_on_the_results": {"notes": ["The compact d levels of Zn converge very slowly with the basis in GW, so where they form a band edge, the gap rests on our DFT code's correction for that basis, and may be off by a few tenths of an eV. But its accuracy isn't established for Zn, where the error may be larger.", "The self-energy's off-diagonal terms, which G₀W₀ usually leaves out, are included here. They change its band gap by −0.19 eV, and that figure may be off by an amount that isn't measured for this crystal."]}}]}}